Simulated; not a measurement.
{"formula": "YbPO4", "space_group": "I4_1/amd", "property": "cell", "units": {"volume": "Å³ per atom", "a": "Å", "c": "Å"}, "notes": ["The measured volume is a single paper's, mostly at room temperature, and other papers' can differ from it by 1 or 2%.", "A calculated cell leaves out zero-point and thermal expansion, unless its method names them.", "The starting structure is a measured one from the Crystallography Open Database, with 12 atoms in the primitive cell.", "Each ground state has the lowest of a few collinear magnetic orders, which needn't be the real crystal's.", "A method without structure_from relaxed the crystal itself. Its time sums all of its runs on this crystal, with any search of magnetic orders. A method with structure_from starts from that ground state, whose runs its time leaves out, and so does one with relaxed_again_from, which then relaxes the crystal by its own method. Runs on elements and free atoms, which many crystals share, are mostly left out too. Machines differ, so like runs' times can differ severalfold. K-points are counted before symmetry."], "notes_on_several_methods": [{"methods": ["LDA", "AM05", "BLYP", "PBE", "PBEsol", "revPBE", "RPBE", "BEEF-vdW", "optB86b-vdW", "optB88-vdW", "PBE+D3", "rev-vdW-DF2", "revPBE+D3", "rVV10", "vdW-DF-cx", "vdW-DF2", "vdW-DF3-opt2", "revTPSS"], "note": "The ground state's runs didn't search the filling of the open d or f shell, so a state of lower energy, perhaps with a gap, may have been missed."}], "measured": [{"quantity": "volume", "value": 11.52, "conditions": "at an unlisted temperature", "source": "Ni et al., American Mineralogist 80, 21, 1995; COD 9001660"}, {"quantity": "a", "value": 6.809, "conditions": "at an unlisted temperature", "source": "Ni et al., American Mineralogist 80, 21, 1995; COD 9001660"}, {"quantity": "c", "value": 5.964, "conditions": "at an unlisted temperature", "source": "Ni et al., American Mineralogist 80, 21, 1995; COD 9001660"}], "calculated": {"the local density approximation": [{"method": "LDA", "program": "our DFT code", "values": {"volume": 11.24, "a": 6.744, "c": 5.931}, "minus_measured": {"volume": -0.28, "a": -0.065, "c": -0.033}, "volume_above_measured_percent": -2.4, "magnetic_order": "ferromagnetic", "vCPU_hours": 1.2, "longest_run": "Our DFT code, LDA relaxation (12 atoms, 288 k-points, spin-polarised, 9 steps): 66 s on 16 vCPUs (AMD EPYC)"}], "GGAs": [{"method": "AM05", "program": "VASP 6.6.1", "values": {"volume": 11.75, "a": 6.862, "c": 5.99}, "minus_measured": {"volume": 0.23, "a": 0.053, "c": 0.026}, "volume_above_measured_percent": 2.0, "magnetic_order": "ferromagnetic"}, {"method": "BLYP", "program": "our DFT code", "values": {"volume": 12.44, "a": 6.991, "c": 6.108}, "minus_measured": {"volume": 0.92, "a": 0.182, "c": 0.144}, "volume_above_measured_percent": 8.0, "magnetic_order": "ferromagnetic", "vCPU_hours": 1.2, "longest_run": "Our DFT code, BLYP relaxation (12 atoms, 256 k-points, spin-polarised, 10 steps): 65 s on 16 vCPUs (AMD EPYC)"}, {"method": "PBE", "program": "our DFT code", "values": {"volume": 12.12, "a": 6.935, "c": 6.048}, "minus_measured": {"volume": 0.6, "a": 0.126, "c": 0.084}, "volume_above_measured_percent": 5.2, "magnetic_order": "ferromagnetic", "vCPU_hours": 1.3, "longest_run": "Our DFT code, PBE single point (24 atoms, 72 k-points, spin-polarised, light settings): 3.2 min on 4 vCPUs (AMD EPYC)"}, {"method": "PBEsol", "program": "our DFT code", "notes": ["PBEsol puts Yb's filled 4f levels too high, which narrows the gap of a compound of divalent Yb or closes it, and its volume can be 10% too small."], "values": {"volume": 11.64, "a": 6.834, "c": 5.984}, "minus_measured": {"volume": 0.12, "a": 0.025, "c": 0.02}, "volume_above_measured_percent": 1.1, "magnetic_order": "ferromagnetic", "vCPU_hours": 1.3, "longest_run": "Our DFT code, PBEsol relaxation (12 atoms, 256 k-points, spin-polarised, 9 steps): 77 s on 16 vCPUs (AMD EPYC)"}, {"method": "revPBE", "program": "our DFT code", "values": {"volume": 12.47, "a": 7.016, "c": 6.079}, "minus_measured": {"volume": 0.95, "a": 0.207, "c": 0.115}, "volume_above_measured_percent": 8.2, "magnetic_order": "ferromagnetic", "vCPU_hours": 0.89, "longest_run": "Our DFT code, revPBE relaxation (12 atoms, 256 k-points, spin-polarised, 7 steps): 54 s on 16 vCPUs (Intel Xeon)"}, {"method": "RPBE", "program": "our DFT code", "values": {"volume": 12.6, "a": 7.045, "c": 6.091}, "minus_measured": {"volume": 1.08, "a": 0.236, "c": 0.127}, "volume_above_measured_percent": 9.3, "magnetic_order": "ferromagnetic", "vCPU_hours": 1.8, "longest_run": "Our DFT code, RPBE single point (48 atoms, 32 k-points, spin-polarised, light settings): 2.4 min on 16 vCPUs (AMD EPYC)"}], "GGAs with dispersion forces": [{"method": "BEEF-vdW", "program": "VASP 6.6.1", "values": {"volume": 12.35, "a": 6.974, "c": 6.092}, "minus_measured": {"volume": 0.83, "a": 0.165, "c": 0.128}, "volume_above_measured_percent": 7.2, "magnetic_order": "ferromagnetic"}, {"method": "optB86b-vdW", "program": "VASP 6.6.1", "values": {"volume": 11.81, "a": 6.858, "c": 6.028}, "minus_measured": {"volume": 0.29, "a": 0.049, "c": 0.064}, "volume_above_measured_percent": 2.5, "magnetic_order": "ferromagnetic"}, {"method": "optB88-vdW", "program": "VASP 6.6.1", "values": {"volume": 11.92, "a": 6.874, "c": 6.051}, "minus_measured": {"volume": 0.4, "a": 0.065, "c": 0.087}, "volume_above_measured_percent": 3.4, "magnetic_order": "ferromagnetic"}, {"method": "PBE+D3", "program": "our DFT code", "values": {"volume": 11.84, "a": 6.866, "c": 6.027}, "minus_measured": {"volume": 0.32, "a": 0.057, "c": 0.063}, "volume_above_measured_percent": 2.8, "magnetic_order": "ferromagnetic", "vCPU_hours": 1.4, "longest_run": "Our DFT code, PBE+D3 single point (24 atoms, 72 k-points, spin-polarised, light settings): 98 s on 4 vCPUs (AMD EPYC)"}, {"method": "rev-vdW-DF2", "program": "VASP 6.6.1", "values": {"volume": 11.83, "a": 6.861, "c": 6.033}, "minus_measured": {"volume": 0.31, "a": 0.052, "c": 0.069}, "volume_above_measured_percent": 2.7, "magnetic_order": "ferromagnetic"}, {"method": "revPBE+D3", "program": "our DFT code", "values": {"volume": 11.87, "a": 6.866, "c": 6.044}, "minus_measured": {"volume": 0.35, "a": 0.057, "c": 0.08}, "volume_above_measured_percent": 3.0, "magnetic_order": "ferromagnetic", "vCPU_hours": 1.6, "longest_run": "Our DFT code, revPBE+D3 single point (24 atoms, 72 k-points, spin-polarised, light settings): 2.4 min on 4 vCPUs (AMD EPYC)"}, {"method": "rVV10", "program": "VASP 6.6.1", "values": {"volume": 12.09, "a": 6.907, "c": 6.083}, "minus_measured": {"volume": 0.57, "a": 0.098, "c": 0.119}, "volume_above_measured_percent": 5.0, "magnetic_order": "ferromagnetic, undecided"}, {"method": "vdW-DF-cx", "program": "VASP 6.6.1", "values": {"volume": 11.72, "a": 6.841, "c": 6.009}, "minus_measured": {"volume": 0.2, "a": 0.032, "c": 0.045}, "volume_above_measured_percent": 1.7, "magnetic_order": "ferromagnetic"}, {"method": "vdW-DF2", "program": "VASP 6.6.1", "values": {"volume": 12.62, "a": 7.007, "c": 6.167}, "minus_measured": {"volume": 1.1, "a": 0.198, "c": 0.203}, "volume_above_measured_percent": 9.5, "magnetic_order": "ferromagnetic"}, {"method": "vdW-DF3-opt2", "program": "VASP 6.6.1", "values": {"volume": 11.77, "a": 6.844, "c": 6.029}, "minus_measured": {"volume": 0.25, "a": 0.035, "c": 0.065}, "volume_above_measured_percent": 2.1, "magnetic_order": "ferromagnetic"}], "meta-GGAs": [{"method": "LAK", "program": "VASP 6.6.1", "values": {"volume": 11.79, "a": 6.862, "c": 6.009}, "minus_measured": {"volume": 0.27, "a": 0.053, "c": 0.045}, "volume_above_measured_percent": 2.3, "magnetic_order": "antiferromagnetic, undecided"}, {"method": "MS2", "program": "VASP 6.6.1", "values": {"volume": 11.59, "a": 6.835, "c": 5.952}, "minus_measured": {"volume": 0.07, "a": 0.026, "c": -0.012}, "volume_above_measured_percent": 0.6, "magnetic_order": "antiferromagnetic, undecided"}, {"method": "revTPSS", "program": "VASP 6.6.1", "values": {"volume": 11.78, "a": 6.87, "c": 5.992}, "minus_measured": {"volume": 0.26, "a": 0.061, "c": 0.028}, "volume_above_measured_percent": 2.3, "magnetic_order": "ferromagnetic, undecided"}, {"method": "r²SCAN", "program": "our DFT code", "values": {"volume": 11.59, "a": 6.823, "c": 5.974}, "minus_measured": {"volume": 0.07, "a": 0.014, "c": 0.01}, "volume_above_measured_percent": 0.6, "magnetic_order": "antiferromagnetic", "vCPU_hours": 21, "longest_run": "Our DFT code, r²SCAN relaxation (24 atoms, 60 k-points, spin-polarised, 10 steps): 18 min on 16 vCPUs (Intel Xeon)"}, {"method": "r²SCAN+D3", "program": "our DFT code", "values": {"volume": 11.48, "a": 6.802, "c": 5.957}, "minus_measured": {"volume": -0.04, "a": -0.007, "c": -0.007}, "volume_above_measured_percent": -0.3, "magnetic_order": "ferromagnetic, undecided", "vCPU_hours": 32, "longest_run": "Our DFT code, r²SCAN+D3 relaxation (48 atoms, 4×4×4 k-mesh, spin-polarised, 2 steps): 26 min on 16 vCPUs (Intel Xeon)"}, {"method": "r²SCAN+D4", "program": "our DFT code", "values": {"volume": 11.49, "a": 6.804, "c": 5.957}, "minus_measured": {"volume": -0.03, "a": -0.005, "c": -0.007}, "volume_above_measured_percent": -0.2, "magnetic_order": "antiferromagnetic, undecided", "vCPU_hours": 6.7, "longest_run": "Our DFT code, r²SCAN+D4 relaxation (24 atoms, 60 k-points, spin-polarised, 12 steps): 4.3 min on 16 vCPUs (Intel Xeon)"}, {"method": "r²SCAN+rVV10", "program": "our DFT code", "values": {"volume": 11.47, "a": 6.797, "c": 5.959}, "minus_measured": {"volume": -0.05, "a": -0.012, "c": -0.005}, "volume_above_measured_percent": -0.4, "magnetic_order": "antiferromagnetic, undecided", "vCPU_hours": 25, "longest_run": "Our DFT code, r²SCAN+rVV10 relaxation (48 atoms, 4×4×4 k-mesh, spin-polarised, 2 steps): 21 min on 16 vCPUs (Intel Xeon)"}, {"method": "SCAN", "program": "VASP 6.6.1", "values": {"volume": 11.45, "a": 6.795, "c": 5.952}, "minus_measured": {"volume": -0.07, "a": -0.014, "c": -0.012}, "volume_above_measured_percent": -0.6, "magnetic_order": "antiferromagnetic, undecided"}], "hybrid functionals": [{"method": "HSE06", "program": "our DFT code", "values": {"volume": 11.67, "a": 6.855, "c": 5.962}, "minus_measured": {"volume": 0.15, "a": 0.046, "c": -0.002}, "volume_above_measured_percent": 1.3, "magnetic_order": "antiferromagnetic", "vCPU_hours": 86, "longest_run": "Our DFT code, HSE06 single point (24 atoms, 32 k-points, spin-polarised): 62 min on 16 vCPUs (AMD EPYC)"}, {"method": "HSE06+D3", "program": "our DFT code", "values": {"volume": 11.41, "a": 6.79, "c": 5.942}, "minus_measured": {"volume": -0.11, "a": -0.019, "c": -0.022}, "volume_above_measured_percent": -0.9, "magnetic_order": "ferromagnetic, undecided", "vCPU_hours": 18, "longest_run": "Our DFT code, HSE06+D3 relaxation (24 atoms, 32 k-points, spin-polarised, 5 steps): 29 min on 16 vCPUs (Intel Xeon)"}, {"method": "HSEsol", "program": "our DFT code", "values": {"volume": 11.38, "a": 6.79, "c": 5.925}, "minus_measured": {"volume": -0.14, "a": -0.019, "c": -0.039}, "volume_above_measured_percent": -1.2, "magnetic_order": "antiferromagnetic, undecided", "vCPU_hours": 72, "longest_run": "Our DFT code, HSEsol relaxation (24 atoms, 32 k-points, spin-polarised, 6 steps): 59 min on 16 vCPUs (AMD EPYC)"}, {"method": "r²SCAN0", "program": "our DFT code", "values": {"volume": 11.46, "a": 6.801, "c": 5.945}, "minus_measured": {"volume": -0.06, "a": -0.008, "c": -0.019}, "volume_above_measured_percent": -0.5, "magnetic_order": "antiferromagnetic", "vCPU_hours": 40, "longest_run": "Our DFT code, r²SCAN0 relaxation (24 atoms, 32 k-points, spin-polarised, 7 steps): 34 min on 16 vCPUs (AMD EPYC)"}, {"method": "r²SCANh", "program": "our DFT code", "values": {"volume": 11.53, "a": 6.816, "c": 5.957}, "minus_measured": {"volume": 0.01, "a": 0.007, "c": -0.007}, "volume_above_measured_percent": 0.1, "magnetic_order": "antiferromagnetic", "vCPU_hours": 47, "longest_run": "Our DFT code, r²SCANh relaxation (24 atoms, 32 k-points, spin-polarised, 6 steps): 30 min on 16 vCPUs (AMD EPYC)"}]}, "without_a_value": [{"methods": ["r²SCAN-L in VASP"], "why": "Our set-up doesn't run it."}, {"methods": ["OFR2 in VASP"], "why": "Our set-up doesn't run it."}]}